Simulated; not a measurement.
{"formula": "LiIn", "space_group": "Fd-3m", "property": "cell", "units": {"volume": "Å³ per atom", "a": "Å"}, "notes": ["The measured volume is a single paper's, mostly at room temperature, and other papers' can differ from it by 1 or 2%.", "A calculated cell leaves out zero-point and thermal expansion, unless its method names them.", "The starting structure is a measured one from the Crystallography Open Database, with 4 atoms in the primitive cell.", "A method without structure_from relaxed the crystal itself. Its time sums all of its runs on this crystal, with any search of magnetic orders. A method with structure_from starts from that ground state, whose runs its time leaves out, and so does one with relaxed_again_from, which then relaxes the crystal by its own method. Runs on elements and free atoms, which many crystals share, are mostly left out too. Machines differ, so like runs' times can differ severalfold. K-points are counted before symmetry."], "measured": [{"quantity": "volume", "value": 19.53, "conditions": "at an unlisted temperature", "source": "Zeitschrift für Physikalische Chemie, Abteilung B: Chemie der Elementarprozesse, Aufbau der Materie 20, 245, 1933; COD 1539527", "remark": "Cells that old were often given in kX units, and so may be 0.2% too short."}, {"quantity": "a", "value": 6.786, "conditions": "at an unlisted temperature", "source": "Zeitschrift für Physikalische Chemie, Abteilung B: Chemie der Elementarprozesse, Aufbau der Materie 20, 245, 1933; COD 1539527"}], "calculated": {"the local density approximation": [{"method": "LDA", "program": "our DFT code", "values": {"volume": 18.54, "a": 6.669}, "minus_measured": {"volume": -0.99, "a": -0.117}, "volume_above_measured_percent": -5.1, "vCPU_hours": 0.041, "longest_run": "Our DFT code, LDA relaxation (4 atoms, 14×14×14 k-mesh, 4 steps): 12 s on 4 vCPUs (Intel Xeon)"}], "GGAs": [{"method": "AM05", "program": "VASP 6.6.1", "values": {"volume": 19.58, "a": 6.792}, "minus_measured": {"volume": 0.05, "a": 0.006}, "volume_above_measured_percent": 0.2}, {"method": "BLYP", "program": "our DFT code", "values": {"volume": 21.83, "a": 7.042}, "minus_measured": {"volume": 2.3, "a": 0.256}, "volume_above_measured_percent": 11.8, "vCPU_hours": 0.031, "longest_run": "Our DFT code, BLYP relaxation (4 atoms, 14×14×14 k-mesh, 3 steps): 12 s on 4 vCPUs (Intel Xeon)"}, {"method": "PBE", "program": "our DFT code", "values": {"volume": 20.53, "a": 6.9}, "minus_measured": {"volume": 1.0, "a": 0.114}, "volume_above_measured_percent": 5.1, "vCPU_hours": 0.027, "longest_run": "Our DFT code, PBE relaxation (4 atoms, 14×14×14 k-mesh, 4 steps): 12 s on 4 vCPUs (Intel Xeon)"}, {"method": "PBEsol", "program": "our DFT code", "values": {"volume": 19.47, "a": 6.779}, "minus_measured": {"volume": -0.06, "a": -0.007}, "volume_above_measured_percent": -0.3, "vCPU_hours": 0.027, "longest_run": "Our DFT code, PBEsol relaxation (4 atoms, 14×14×14 k-mesh, 4 steps): 11 s on 4 vCPUs (Intel Xeon)"}, {"method": "revPBE", "program": "our DFT code", "values": {"volume": 21.27, "a": 6.981}, "minus_measured": {"volume": 1.74, "a": 0.195}, "volume_above_measured_percent": 8.9, "vCPU_hours": 0.027, "longest_run": "Our DFT code, revPBE relaxation (4 atoms, 14×14×14 k-mesh, 2 steps): 7 s on 4 vCPUs (Intel Xeon)"}, {"method": "RPBE", "program": "our DFT code", "values": {"volume": 21.43, "a": 7}, "minus_measured": {"volume": 1.9, "a": 0.214}, "volume_above_measured_percent": 9.7, "vCPU_hours": 0.027, "longest_run": "Our DFT code, RPBE relaxation (4 atoms, 14×14×14 k-mesh, 3 steps): 11 s on 4 vCPUs (Intel Xeon)"}], "GGAs with dispersion forces": [{"method": "BEEF-vdW", "program": "VASP 6.6.1", "values": {"volume": 20.99, "a": 6.951}, "minus_measured": {"volume": 1.46, "a": 0.165}, "volume_above_measured_percent": 7.5}, {"method": "optB86b-vdW", "program": "VASP 6.6.1", "values": {"volume": 19.97, "a": 6.836}, "minus_measured": {"volume": 0.44, "a": 0.05}, "volume_above_measured_percent": 2.2}, {"method": "optB88-vdW", "program": "VASP 6.6.1", "values": {"volume": 20.34, "a": 6.878}, "minus_measured": {"volume": 0.81, "a": 0.092}, "volume_above_measured_percent": 4.1}, {"method": "PBE+D3", "program": "our DFT code", "values": {"volume": 19.22, "a": 6.75}, "minus_measured": {"volume": -0.31, "a": -0.036}, "volume_above_measured_percent": -1.6, "vCPU_hours": 0.028, "longest_run": "Our DFT code, PBE+D3 relaxation (4 atoms, 14×14×14 k-mesh, 4 steps): 11 s on 4 vCPUs (Intel Xeon)"}, {"method": "rev-vdW-DF2", "program": "VASP 6.6.1", "values": {"volume": 20.06, "a": 6.847}, "minus_measured": {"volume": 0.53, "a": 0.061}, "volume_above_measured_percent": 2.7}, {"method": "revPBE+D3", "program": "our DFT code", "values": {"volume": 18.81, "a": 6.702}, "minus_measured": {"volume": -0.72, "a": -0.084}, "volume_above_measured_percent": -3.7, "vCPU_hours": 0.028, "longest_run": "Our DFT code, revPBE+D3 relaxation (4 atoms, 14×14×14 k-mesh, 4 steps): 10 s on 4 vCPUs (Intel Xeon)"}, {"method": "rVV10", "program": "VASP 6.6.1", "values": {"volume": 20.93, "a": 6.944}, "minus_measured": {"volume": 1.4, "a": 0.158}, "volume_above_measured_percent": 7.2}, {"method": "vdW-DF-cx", "program": "VASP 6.6.1", "values": {"volume": 19.82, "a": 6.819}, "minus_measured": {"volume": 0.29, "a": 0.033}, "volume_above_measured_percent": 1.5}, {"method": "vdW-DF2", "program": "VASP 6.6.1", "values": {"volume": 22.71, "a": 7.136}, "minus_measured": {"volume": 3.18, "a": 0.35}, "volume_above_measured_percent": 16.3}, {"method": "vdW-DF3-opt2", "program": "VASP 6.6.1", "values": {"volume": 19.91, "a": 6.829}, "minus_measured": {"volume": 0.38, "a": 0.043}, "volume_above_measured_percent": 1.9}], "meta-GGAs": [{"method": "LAK", "program": "VASP 6.6.1", "values": {"volume": 21.23, "a": 6.977}, "minus_measured": {"volume": 1.7, "a": 0.191}, "volume_above_measured_percent": 8.7}, {"method": "MS2", "program": "VASP 6.6.1", "values": {"volume": 19.55, "a": 6.788}, "minus_measured": {"volume": 0.02, "a": 0.002}, "volume_above_measured_percent": 0.1}, {"method": "r²SCAN", "program": "our DFT code", "values": {"volume": 19.88, "a": 6.827}, "minus_measured": {"volume": 0.35, "a": 0.041}, "volume_above_measured_percent": 1.8, "vCPU_hours": 0.059, "longest_run": "Our DFT code, r²SCAN relaxation (4 atoms, 14×14×14 k-mesh, 4 steps): 20 s on 4 vCPUs (Intel Xeon)"}, {"method": "r²SCAN", "program": "VASP 6.6.1", "values": {"volume": 19.92, "a": 6.831}, "minus_measured": {"volume": 0.39, "a": 0.045}, "volume_above_measured_percent": 2.0}, {"method": "r²SCAN+D3", "program": "our DFT code", "values": {"volume": 19.33, "a": 6.763}, "minus_measured": {"volume": -0.2, "a": -0.023}, "volume_above_measured_percent": -1.0, "vCPU_hours": 0.063, "longest_run": "Our DFT code, r²SCAN+D3 relaxation (4 atoms, 14×14×14 k-mesh, 4 steps): 20 s on 4 vCPUs (Intel Xeon)"}, {"method": "r²SCAN+D4", "program": "our DFT code", "values": {"volume": 19.67, "a": 6.802}, "minus_measured": {"volume": 0.14, "a": 0.016}, "volume_above_measured_percent": 0.7, "vCPU_hours": 0.059, "longest_run": "Our DFT code, r²SCAN+D4 relaxation (4 atoms, 14×14×14 k-mesh, 4 steps): 20 s on 4 vCPUs (Intel Xeon)"}, {"method": "r²SCAN+rVV10", "program": "our DFT code", "values": {"volume": 19.6, "a": 6.794}, "minus_measured": {"volume": 0.07, "a": 0.008}, "volume_above_measured_percent": 0.3, "vCPU_hours": 0.12, "longest_run": "Our DFT code, r²SCAN+rVV10 relaxation (4 atoms, 14×14×14 k-mesh, 4 steps): 14 s on 16 vCPUs (AMD EPYC)"}, {"method": "SCAN", "program": "VASP 6.6.1", "values": {"volume": 19.55, "a": 6.788}, "minus_measured": {"volume": 0.02, "a": 0.002}, "volume_above_measured_percent": 0.1}], "hybrid functionals": [{"method": "B3LYP", "program": "our DFT code", "values": {"volume": 20.68, "a": 6.917}, "minus_measured": {"volume": 1.15, "a": 0.131}, "volume_above_measured_percent": 5.9, "vCPU_hours": 0.24, "longest_run": "Our DFT code, B3LYP relaxation (4 atoms, 7×7×7 k-mesh, 4 steps): 44 s on 16 vCPUs (AMD EPYC)"}, {"method": "HSE06", "program": "our DFT code", "values": {"volume": 19.79, "a": 6.816}, "minus_measured": {"volume": 0.26, "a": 0.03}, "volume_above_measured_percent": 1.3, "vCPU_hours": 0.37, "longest_run": "Our DFT code, HSE06 relaxation (4 atoms, 7×7×7 k-mesh, 3 steps): 73 s on 16 vCPUs (AMD EPYC)"}, {"method": "HSE06+D3", "program": "our DFT code", "values": {"volume": 18.27, "a": 6.636}, "minus_measured": {"volume": -1.26, "a": -0.15}, "volume_above_measured_percent": -6.5, "vCPU_hours": 0.57, "longest_run": "Our DFT code, HSE06+D3 relaxation (4 atoms, 7×7×7 k-mesh, 5 steps): 1.7 min on 16 vCPUs (AMD EPYC)"}, {"method": "HSEsol", "program": "our DFT code", "values": {"volume": 19.19, "a": 6.747}, "minus_measured": {"volume": -0.34, "a": -0.039}, "volume_above_measured_percent": -1.7, "vCPU_hours": 0.25, "longest_run": "Our DFT code, HSEsol relaxation (4 atoms, 7×7×7 k-mesh, 4 steps): 45 s on 16 vCPUs (AMD EPYC)"}, {"method": "PBE0", "program": "our DFT code", "values": {"volume": 19.66, "a": 6.801}, "minus_measured": {"volume": 0.13, "a": 0.015}, "volume_above_measured_percent": 0.7, "vCPU_hours": 0.24, "longest_run": "Our DFT code, PBE0 relaxation (4 atoms, 7×7×7 k-mesh, 4 steps): 44 s on 16 vCPUs (AMD EPYC)"}, {"method": "r²SCAN0", "program": "our DFT code", "values": {"volume": 19.44, "a": 6.776}, "minus_measured": {"volume": -0.09, "a": -0.01}, "volume_above_measured_percent": -0.4, "vCPU_hours": 0.3, "longest_run": "Our DFT code, r²SCAN0 relaxation (4 atoms, 7×7×7 k-mesh, 4 steps): 56 s on 16 vCPUs (AMD EPYC)"}, {"method": "r²SCANh", "program": "our DFT code", "values": {"volume": 19.64, "a": 6.798}, "minus_measured": {"volume": 0.11, "a": 0.012}, "volume_above_measured_percent": 0.5, "vCPU_hours": 0.24, "longest_run": "Our DFT code, r²SCANh relaxation (4 atoms, 7×7×7 k-mesh, 4 steps): 42 s on 16 vCPUs (AMD EPYC)"}]}, "without_a_value": [{"methods": ["revTPSS in VASP"], "why": "Our set-up doesn't run it."}, {"methods": ["OFR2 in VASP"], "why": "Our set-up doesn't run it."}]}